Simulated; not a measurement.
{"formula": "TiPtSn", "space_group": "F-43m", "property": "cell", "units": {"volume": "Å³ per atom", "a": "Å"}, "notes": ["The measured volume is a single paper's, mostly at room temperature, and other papers' can differ from it by 1 or 2%.", "A calculated cell leaves out zero-point and thermal expansion, unless its method names them.", "The starting structure is a measured one from the Crystallography Open Database, with 3 atoms in the primitive cell.", "A method without structure_from relaxed the crystal itself. Its time sums all of its runs on this crystal, with any search of magnetic orders. A method with structure_from starts from that ground state, whose runs its time leaves out, and so does one with relaxed_again_from, which then relaxes the crystal by its own method. Runs on elements and free atoms, which many crystals share, are mostly left out too. Machines differ, so like runs' times can differ severalfold. K-points are counted before symmetry."], "measured": [{"quantity": "volume", "value": 19.48, "conditions": "at an unlisted temperature", "source": "Palstra et al., Journal of Magnetism and Magnetic Materials 67, 331, 1987; COD 1522660"}, {"quantity": "a", "value": 6.16, "conditions": "at an unlisted temperature", "source": "Palstra et al., Journal of Magnetism and Magnetic Materials 67, 331, 1987; COD 1522660"}], "calculated": {"learned potentials": [{"method": "MACE-MPA-0 (a learned potential that was trained on PBE), at its own relaxed structure and not DFT's", "program": "UPET 0.3.1; MACE 0.3.16; ASE 3.30", "calculation": "a look by learned potentials", "values": {"volume": 20.14}, "minus_measured": {"volume": 0.66}, "vCPU_hours": 0.8, "longest_run": "The learned potentials MACE-MPA-0, PET-MAD, PET-OMat and PET-OMATPES, relaxation in each (4 atoms): 49 s on 4 vCPUs (AMD EPYC)", "time_is_shared_with": ["PET-MAD", "PET-OMATPES", "PET-OMat"]}, {"method": "PET-MAD (a learned potential that was trained on r²SCAN), at its own relaxed structure and not DFT's", "program": "UPET 0.3.1; MACE 0.3.16; ASE 3.30", "calculation": "a look by learned potentials", "values": {"volume": 19.76}, "minus_measured": {"volume": 0.28}, "vCPU_hours": 0.8, "longest_run": "The learned potentials MACE-MPA-0, PET-MAD, PET-OMat and PET-OMATPES, relaxation in each (4 atoms): 49 s on 4 vCPUs (AMD EPYC)", "time_is_shared_with": ["PET-OMATPES", "PET-OMat", "MACE-MPA-0"]}, {"method": "PET-OMat (a learned potential that was trained on PBE), at its own relaxed structure and not DFT's", "program": "UPET 0.3.1; MACE 0.3.16; ASE 3.30", "calculation": "a look by learned potentials", "values": {"volume": 20.16}, "minus_measured": {"volume": 0.68}, "vCPU_hours": 0.8, "longest_run": "The learned potentials MACE-MPA-0, PET-MAD, PET-OMat and PET-OMATPES, relaxation in each (4 atoms): 49 s on 4 vCPUs (AMD EPYC)", "time_is_shared_with": ["PET-MAD", "PET-OMATPES", "MACE-MPA-0"]}, {"method": "PET-OMATPES (a learned potential that was trained on r²SCAN), at its own relaxed structure and not DFT's", "program": "UPET 0.3.1; MACE 0.3.16; ASE 3.30", "calculation": "a look by learned potentials", "values": {"volume": 19.79}, "minus_measured": {"volume": 0.31}, "vCPU_hours": 0.8, "longest_run": "The learned potentials MACE-MPA-0, PET-MAD, PET-OMat and PET-OMATPES, relaxation in each (4 atoms): 49 s on 4 vCPUs (AMD EPYC)", "time_is_shared_with": ["PET-MAD", "PET-OMat", "MACE-MPA-0"]}], "the local density approximation": [{"method": "LDA", "program": "our DFT code", "values": {"volume": 18.98, "a": 6.107}, "minus_measured": {"volume": -0.5, "a": -0.053}, "volume_above_measured_percent": -2.6, "vCPU_hours": 0.036, "longest_run": "Our DFT code, LDA single point with band energies (3 atoms, 7×7×7 k-mesh, bands at 84 k-points): 7 s on 4 vCPUs (Intel Xeon)"}], "GGAs": [{"method": "AM05", "program": "VASP 6.6.1", "values": {"volume": 19.37, "a": 6.149}, "minus_measured": {"volume": -0.11, "a": -0.011}, "volume_above_measured_percent": -0.6}, {"method": "BLYP", "program": "our DFT code", "values": {"volume": 21.06, "a": 6.323}, "minus_measured": {"volume": 1.58, "a": 0.163}, "volume_above_measured_percent": 8.1, "vCPU_hours": 0.042, "longest_run": "Our DFT code, BLYP single point with band energies (3 atoms, 7×7×7 k-mesh, bands at 73 k-points): 7 s on 4 vCPUs (Intel Xeon)"}, {"method": "PBE", "program": "VASP 6.6.1", "values": {"volume": 20.13, "a": 6.228}, "minus_measured": {"volume": 0.65, "a": 0.068}, "volume_above_measured_percent": 3.4}, {"method": "PBE", "program": "our DFT code", "values": {"volume": 20.15, "a": 6.23}, "minus_measured": {"volume": 0.67, "a": 0.07}, "volume_above_measured_percent": 3.4, "vCPU_hours": 0.048, "longest_run": "Our DFT code, PBE relaxation (3 atoms, 7×7×7 k-mesh, 4 steps): 12 s on 4 vCPUs (Intel Xeon)"}, {"method": "PBEsol", "program": "our DFT code", "values": {"volume": 19.43, "a": 6.155}, "minus_measured": {"volume": -0.05, "a": -0.005}, "volume_above_measured_percent": -0.2, "vCPU_hours": 0.043, "longest_run": "Our DFT code, PBEsol relaxation (3 atoms, 7×7×7 k-mesh, 4 steps): 7 s on 4 vCPUs (Intel Xeon)"}, {"method": "PBEsol", "program": "VASP 6.6.1", "values": {"volume": 19.42, "a": 6.154}, "minus_measured": {"volume": -0.06, "a": -0.006}, "volume_above_measured_percent": -0.3}, {"method": "revPBE", "program": "our DFT code", "values": {"volume": 20.45, "a": 6.261}, "minus_measured": {"volume": 0.97, "a": 0.101}, "volume_above_measured_percent": 5.0, "vCPU_hours": 0.044, "longest_run": "Our DFT code, revPBE single point with band energies (3 atoms, 7×7×7 k-mesh, bands at 73 k-points): 9 s on 4 vCPUs (Intel Xeon)"}, {"method": "RPBE", "program": "our DFT code", "values": {"volume": 20.56, "a": 6.272}, "minus_measured": {"volume": 1.08, "a": 0.112}, "volume_above_measured_percent": 5.6, "vCPU_hours": 0.043, "longest_run": "Our DFT code, RPBE single point (3 atoms, 6×6×6 k-mesh, spin-polarised): 7 s on 4 vCPUs (Intel Xeon)"}], "GGAs with dispersion forces": [{"method": "BEEF-vdW", "program": "VASP 6.6.1", "values": {"volume": 20.4, "a": 6.255}, "minus_measured": {"volume": 0.92, "a": 0.095}, "volume_above_measured_percent": 4.7}, {"method": "optB86b-vdW", "program": "VASP 6.6.1", "values": {"volume": 19.75, "a": 6.188}, "minus_measured": {"volume": 0.27, "a": 0.028}, "volume_above_measured_percent": 1.4}, {"method": "optB88-vdW", "program": "VASP 6.6.1", "values": {"volume": 20.07, "a": 6.222}, "minus_measured": {"volume": 0.59, "a": 0.062}, "volume_above_measured_percent": 3.0}, {"method": "PBE+D3", "program": "our DFT code", "values": {"volume": 19.5, "a": 6.162}, "minus_measured": {"volume": 0.02, "a": 0.002}, "volume_above_measured_percent": 0.1, "vCPU_hours": 0.043, "longest_run": "Our DFT code, PBE+D3 single point with band energies (3 atoms, 7×7×7 k-mesh, bands at 73 k-points): 9 s on 4 vCPUs (Intel Xeon)"}, {"method": "rev-vdW-DF2", "program": "VASP 6.6.1", "values": {"volume": 19.81, "a": 6.194}, "minus_measured": {"volume": 0.33, "a": 0.034}, "volume_above_measured_percent": 1.7}, {"method": "revPBE+D3", "program": "our DFT code", "values": {"volume": 19.22, "a": 6.132}, "minus_measured": {"volume": -0.26, "a": -0.028}, "volume_above_measured_percent": -1.4, "vCPU_hours": 0.048, "longest_run": "Our DFT code, revPBE+D3 relaxation (3 atoms, 7×7×7 k-mesh, 4 steps): 7 s on 4 vCPUs (Intel Xeon)"}, {"method": "rVV10", "program": "VASP 6.6.1", "values": {"volume": 20.62, "a": 6.278}, "minus_measured": {"volume": 1.14, "a": 0.118}, "volume_above_measured_percent": 5.9}, {"method": "vdW-DF-cx", "program": "VASP 6.6.1", "values": {"volume": 19.5, "a": 6.163}, "minus_measured": {"volume": 0.02, "a": 0.003}, "volume_above_measured_percent": 0.1}, {"method": "vdW-DF2", "program": "VASP 6.6.1", "values": {"volume": 21.73, "a": 6.389}, "minus_measured": {"volume": 2.25, "a": 0.229}, "volume_above_measured_percent": 11.6}, {"method": "vdW-DF3-opt2", "program": "VASP 6.6.1", "values": {"volume": 19.74, "a": 6.188}, "minus_measured": {"volume": 0.26, "a": 0.028}, "volume_above_measured_percent": 1.4}], "meta-GGAs": [{"method": "LAK", "program": "VASP 6.6.1", "values": {"volume": 20.4, "a": 6.256}, "minus_measured": {"volume": 0.92, "a": 0.096}, "volume_above_measured_percent": 4.7}, {"method": "MS2", "program": "VASP 6.6.1", "values": {"volume": 19.48, "a": 6.16}, "minus_measured": {"volume": 0.0, "a": 0.0}, "volume_above_measured_percent": 0.0}, {"method": "OFR2", "program": "VASP 6.6.1", "values": {"volume": 19.47, "a": 6.159}, "minus_measured": {"volume": -0.01, "a": -0.001}, "volume_above_measured_percent": 0.0}, {"method": "r²SCAN", "program": "our DFT code", "values": {"volume": 19.75, "a": 6.188}, "minus_measured": {"volume": 0.27, "a": 0.028}, "volume_above_measured_percent": 1.4, "vCPU_hours": 0.033, "longest_run": "Our DFT code, r²SCAN single point (3 atoms, 6×6×6 k-mesh, spin-polarised): 9 s on 4 vCPUs (Intel Xeon Platinum 8259CL)"}, {"method": "r²SCAN", "program": "VASP 6.6.1", "values": {"volume": 19.76, "a": 6.19}, "minus_measured": {"volume": 0.28, "a": 0.03}, "volume_above_measured_percent": 1.5}, {"method": "r²SCAN", "program": "ABINIT 10.8.3", "values": {"volume": 19.81, "a": 6.194}, "minus_measured": {"volume": 0.33, "a": 0.034}, "volume_above_measured_percent": 1.7}, {"method": "r²SCAN+D3", "program": "our DFT code", "values": {"volume": 19.47, "a": 6.16}, "minus_measured": {"volume": -0.01, "a": 0.0}, "volume_above_measured_percent": 0.0, "vCPU_hours": 0.044, "longest_run": "Our DFT code, r²SCAN+D3 relaxation (3 atoms, 7×7×7 k-mesh, 5 steps): 14 s on 4 vCPUs (Intel Xeon)"}, {"method": "r²SCAN+D4", "program": "our DFT code", "values": {"volume": 19.61, "a": 6.174}, "minus_measured": {"volume": 0.13, "a": 0.014}, "volume_above_measured_percent": 0.7, "vCPU_hours": 0.031, "longest_run": "Our DFT code, r²SCAN+D4 single point with band energies (3 atoms, 6×6×6 k-mesh, bands at 46 k-points): 7 s on 4 vCPUs (Intel Xeon)"}, {"method": "r²SCAN+rVV10", "program": "our DFT code", "values": {"volume": 19.56, "a": 6.169}, "minus_measured": {"volume": 0.08, "a": 0.009}, "volume_above_measured_percent": 0.4, "vCPU_hours": 0.054, "longest_run": "Our DFT code, r²SCAN+rVV10 single point (3 atoms, 6×6×6 k-mesh, spin-polarised): 17 s on 4 vCPUs (Intel Xeon)"}, {"method": "SCAN", "program": "VASP 6.6.1", "values": {"volume": 19.37, "a": 6.149}, "minus_measured": {"volume": -0.11, "a": -0.011}, "volume_above_measured_percent": -0.6}], "hybrid functionals": [{"method": "B3LYP", "program": "our DFT code", "values": {"volume": 20.29, "a": 6.244}, "minus_measured": {"volume": 0.81, "a": 0.084}, "volume_above_measured_percent": 4.2, "vCPU_hours": 0.21, "longest_run": "Our DFT code, B3LYP single point with band energies (3 atoms, 6×6×6 k-mesh, bands at 1 k-point): 16 s on 16 vCPUs (AMD EPYC)"}, {"method": "HSE06", "program": "our DFT code", "values": {"volume": 19.54, "a": 6.167}, "minus_measured": {"volume": 0.06, "a": 0.007}, "volume_above_measured_percent": 0.3, "vCPU_hours": 0.28, "longest_run": "Our DFT code, HSE06 single point with band energies (3 atoms, 6×6×6 k-mesh, bands at 2 k-points): 36 s on 16 vCPUs (Intel Xeon)"}, {"method": "HSE06", "program": "VASP 6.6.1", "values": {"volume": 19.53, "a": 6.165}, "minus_measured": {"volume": 0.05, "a": 0.005}, "volume_above_measured_percent": 0.3}, {"method": "HSE06+D3", "program": "our DFT code", "values": {"volume": 18.76, "a": 6.084}, "minus_measured": {"volume": -0.72, "a": -0.076}, "volume_above_measured_percent": -3.7, "vCPU_hours": 0.18, "longest_run": "Our DFT code, HSE06 single point with band energies (3 atoms, 7×7×7 k-mesh, bands at 2 k-points): 19 s on 16 vCPUs (AMD EPYC)"}, {"method": "HSEsol", "program": "our DFT code", "values": {"volume": 19.12, "a": 6.122}, "minus_measured": {"volume": -0.36, "a": -0.038}, "volume_above_measured_percent": -1.9, "vCPU_hours": 0.24, "longest_run": "Our DFT code, HSEsol relaxation (3 atoms, 5×5×5 k-mesh, 5 steps): 29 s on 16 vCPUs (Intel Xeon)"}, {"method": "PBE0", "program": "our DFT code", "values": {"volume": 19.53, "a": 6.166}, "minus_measured": {"volume": 0.05, "a": 0.006}, "volume_above_measured_percent": 0.3, "vCPU_hours": 0.19, "longest_run": "Our DFT code, PBE0 relaxation (3 atoms, 5×5×5 k-mesh, 4 steps): 13 s on 16 vCPUs (Intel Xeon)"}, {"method": "r²SCAN0", "program": "our DFT code", "values": {"volume": 19.34, "a": 6.145}, "minus_measured": {"volume": -0.14, "a": -0.015}, "volume_above_measured_percent": -0.7, "vCPU_hours": 0.16, "longest_run": "Our DFT code, r²SCAN0 single point with band energies (3 atoms, 6×6×6 k-mesh, bands at 1 k-point): 13 s on 16 vCPUs (Intel Xeon)"}, {"method": "r²SCANh", "program": "our DFT code", "values": {"volume": 19.57, "a": 6.17}, "minus_measured": {"volume": 0.09, "a": 0.01}, "volume_above_measured_percent": 0.5, "vCPU_hours": 0.18, "longest_run": "Our DFT code, r²SCANh relaxation (3 atoms, 5×5×5 k-mesh, 4 steps): 12 s on 16 vCPUs (AMD EPYC)"}]}, "without_a_value": [{"methods": ["revTPSS in VASP"], "why": "Our set-up doesn't run it."}, {"methods": ["r²SCAN-L in VASP"], "why": "Our set-up doesn't run it."}]}